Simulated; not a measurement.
{"formula": "ZnMn2O4", "space_group": "I4_1/amd", "property": "magnetic order and moments", "units": {}, "notes": ["A real order can be non-collinear, or repeat over a longer distance than any of the few arrangements that are calculated.", "A calculated order is given here only by its sort, so an antiferromagnetic one may have another pattern than the measured one.", "The measured volume is a single paper's, mostly at room temperature, and other papers' can differ from it by 1 or 2%.", "The starting structure is a measured one from the Crystallography Open Database, with 14 atoms in the primitive cell.", "The ground states with a U are in r²SCAN+U (U = 1.7 eV on Mn) and PBE+U (U = 3.9 eV on Mn).", "Each ground state has the lowest of a few collinear magnetic orders, which needn't be the real crystal's.", "A method without structure_from relaxed the crystal itself. Its time sums all of its runs on this crystal, with any search of magnetic orders. A method with structure_from starts from that ground state, whose runs its time leaves out, and so does one with relaxed_again_from, which then relaxes the crystal by its own method. Runs on elements and free atoms, which many crystals share, are mostly left out too. Machines differ, so like runs' times can differ severalfold. K-points are counted before symmetry."], "measured": [{"quantity": "magnetic order", "value": "antiferromagnetic", "conditions": "two-dimensional, with k = (0.526, 1, 0), down to 0.3 K, by neutron diffraction, on a single crystal and a powder", "source": "Disseler et al., Scientific Reports, 2015"}], "calculated": {"GGAs": [{"method": "AM05, among collinear orders", "program": "VASP 6.6.1", "values": {"magnetic order": "antiferromagnetic"}, "volume_above_measured_percent": -1.4}, {"method": "BLYP, among collinear orders", "program": "our DFT code", "values": {"magnetic order": "antiferromagnetic"}, "volume_above_measured_percent": 6.4, "vCPU_hours": 0.65, "longest_run": "Our DFT code, BLYP single point (28 atoms, 128 k-points, spin-polarised): 44 s on 4 vCPUs (Intel Xeon)"}, {"method": "PBE, among collinear orders", "program": "our DFT code", "values": {"magnetic order": "antiferromagnetic"}, "volume_above_measured_percent": 2.7, "vCPU_hours": 0.42, "longest_run": "Our DFT code, PBE relaxation (14 atoms, 5×5×5 k-mesh, spin-polarised, 6 steps): 24 s on 4 vCPUs (Intel Xeon)"}, {"method": "PBEsol, among collinear orders", "program": "our DFT code", "values": {"magnetic order": "antiferromagnetic"}, "volume_above_measured_percent": -2.1, "vCPU_hours": 0.58, "longest_run": "Our DFT code, PBEsol single point (28 atoms, 128 k-points, spin-polarised): 45 s on 4 vCPUs (Intel Xeon)"}, {"method": "revPBE, among collinear orders", "program": "our DFT code", "values": {"magnetic order": "antiferromagnetic"}, "volume_above_measured_percent": 5.8, "vCPU_hours": 0.4, "longest_run": "Our DFT code, revPBE relaxation (14 atoms, 5×5×5 k-mesh, spin-polarised, 7 steps): 26 s on 4 vCPUs (Intel Xeon)"}, {"method": "RPBE, among collinear orders", "program": "our DFT code", "values": {"magnetic order": "antiferromagnetic"}, "volume_above_measured_percent": 6.9, "vCPU_hours": 0.44, "longest_run": "Our DFT code, RPBE relaxation (14 atoms, 5×5×5 k-mesh, spin-polarised, 7 steps): 27 s on 4 vCPUs (Intel Xeon)"}], "GGAs with dispersion forces": [{"method": "BEEF-vdW, among collinear orders", "program": "VASP 6.6.1", "values": {"magnetic order": "antiferromagnetic"}, "volume_above_measured_percent": 5.0}, {"method": "optB86b-vdW, among collinear orders", "program": "VASP 6.6.1", "values": {"magnetic order": "antiferromagnetic"}, "volume_above_measured_percent": -0.2}, {"method": "optB88-vdW, among collinear orders", "program": "VASP 6.6.1", "values": {"magnetic order": "antiferromagnetic"}, "volume_above_measured_percent": 1.1}, {"method": "PBE+D3, among collinear orders", "program": "our DFT code", "values": {"magnetic order": "antiferromagnetic"}, "volume_above_measured_percent": 0.6, "vCPU_hours": 0.46, "longest_run": "Our DFT code, PBE+D3 single point (28 atoms, 54 k-points, spin-polarised, light settings): 27 s on 4 vCPUs (Intel Xeon)"}, {"method": "rev-vdW-DF2, among collinear orders", "program": "VASP 6.6.1", "values": {"magnetic order": "antiferromagnetic"}, "volume_above_measured_percent": 0.2}, {"method": "revPBE+D3, among collinear orders", "program": "our DFT code", "values": {"magnetic order": "antiferromagnetic"}, "volume_above_measured_percent": 1.3, "vCPU_hours": 0.49, "longest_run": "Our DFT code, revPBE+D3 single point (28 atoms, 54 k-points, spin-polarised, light settings): 27 s on 4 vCPUs (Intel Xeon)"}, {"method": "rVV10, among collinear orders", "program": "VASP 6.6.1", "values": {"magnetic order": "antiferromagnetic"}, "volume_above_measured_percent": 3.2}, {"method": "vdW-DF-cx, among collinear orders", "program": "VASP 6.6.1", "values": {"magnetic order": "antiferromagnetic"}, "volume_above_measured_percent": -1.3}, {"method": "vdW-DF2, among collinear orders", "program": "VASP 6.6.1", "values": {"magnetic order": "antiferromagnetic"}, "volume_above_measured_percent": 8.3}, {"method": "vdW-DF3-opt2, among collinear orders", "program": "VASP 6.6.1", "values": {"magnetic order": "antiferromagnetic"}, "volume_above_measured_percent": -0.4}], "meta-GGAs": [{"method": "LAK, among collinear orders", "program": "VASP 6.6.1", "values": {"magnetic order": "antiferromagnetic"}, "volume_above_measured_percent": 2.9}, {"method": "revTPSS, among collinear orders", "program": "VASP 6.6.1", "values": {"magnetic order": "antiferromagnetic"}, "volume_above_measured_percent": 0.3}, {"method": "r²SCAN+D3, among collinear orders", "program": "our DFT code", "values": {"magnetic order": "antiferromagnetic"}, "volume_above_measured_percent": -1.3, "vCPU_hours": 0.54, "longest_run": "Our DFT code, r²SCAN+D3 single point (28 atoms, 36 k-points, spin-polarised, light settings): 24 s on 4 vCPUs (Intel Xeon)"}, {"method": "r²SCAN+D4, among collinear orders", "program": "our DFT code", "values": {"magnetic order": "antiferromagnetic"}, "volume_above_measured_percent": 1.6, "vCPU_hours": 0.55, "longest_run": "Our DFT code, r²SCAN+D4 single point (28 atoms, 32 k-points, spin-polarised, light settings): 30 s on 4 vCPUs (Intel Xeon)"}, {"method": "r²SCAN+rVV10, among collinear orders", "program": "our DFT code", "values": {"magnetic order": "antiferromagnetic"}, "volume_above_measured_percent": -1.5, "vCPU_hours": 0.54, "longest_run": "Our DFT code, r²SCAN+rVV10 single point (28 atoms, 36 k-points, spin-polarised, light settings): 27 s on 4 vCPUs (Intel Xeon)"}, {"method": "r²SCAN, among collinear orders", "program": "our DFT code", "values": {"magnetic order": "antiferromagnetic"}, "volume_above_measured_percent": -0.5, "vCPU_hours": 0.54, "longest_run": "Our DFT code, r²SCAN single point (28 atoms, 36 k-points, spin-polarised, light settings): 24 s on 4 vCPUs (Intel Xeon)"}, {"method": "SCAN, among collinear orders", "program": "VASP 6.6.1", "values": {"magnetic order": "antiferromagnetic"}, "volume_above_measured_percent": -1.1}], "functionals with a Hubbard U": [{"method": "PBE+U, among collinear orders", "program": "our DFT code", "values": {"magnetic order": "antiferromagnetic"}, "volume_above_measured_percent": 4.8, "vCPU_hours": 0.52, "longest_run": "Our DFT code, PBE+U relaxation (14 atoms, 5×5×5 k-mesh, spin-polarised, 6 steps): 33 s on 4 vCPUs (Intel Xeon)"}, {"method": "r²SCAN+U, among collinear orders", "program": "our DFT code", "values": {"magnetic order": "antiferromagnetic"}, "volume_above_measured_percent": 0.3, "vCPU_hours": 0.58, "longest_run": "Our DFT code, r²SCAN+U search for the lowest filling of the orbitals (14 atoms, 16 k-points, spin-polarised, light settings): 27 s on 4 vCPUs (Intel Xeon)"}], "hybrid functionals": [{"method": "B3LYP, among a few collinear orders from r²SCAN's search", "program": "our DFT code", "values": {"magnetic order": "antiferromagnetic"}, "volume_above_measured_percent": 2.9, "vCPU_hours": 2.2, "longest_run": "Our DFT code, B3LYP relaxation (14 atoms, 32 k-points, spin-polarised, 6 steps): 85 s on 16 vCPUs (Intel Xeon)"}, {"method": "HSE06+D3, among a few collinear orders from r²SCAN's search", "program": "our DFT code", "values": {"magnetic order": "antiferromagnetic"}, "volume_above_measured_percent": -1.9, "vCPU_hours": 1.8, "longest_run": "Our DFT code, HSE06+D3 single point (14 atoms, 32 k-points, spin-polarised): 66 s on 16 vCPUs (AMD EPYC)"}, {"method": "HSE06, among a few collinear orders from r²SCAN's search", "program": "our DFT code", "values": {"magnetic order": "antiferromagnetic"}, "volume_above_measured_percent": 0.1, "vCPU_hours": 2.2, "longest_run": "Our DFT code, HSE06 relaxation (14 atoms, 32 k-points, spin-polarised, 5 steps): 90 s on 16 vCPUs (Intel Xeon)"}, {"method": "HSEsol, among a few collinear orders from r²SCAN's search", "program": "our DFT code", "values": {"magnetic order": "antiferromagnetic"}, "volume_above_measured_percent": -2.9, "vCPU_hours": 3.3, "longest_run": "Our DFT code, HSEsol relaxation (14 atoms, 32 k-points, spin-polarised, 5 steps): 2.8 min on 16 vCPUs (AMD EPYC)"}, {"method": "PBE0, among a few collinear orders from r²SCAN's search", "program": "our DFT code", "values": {"magnetic order": "antiferromagnetic"}, "volume_above_measured_percent": 0.0, "vCPU_hours": 2.1, "longest_run": "Our DFT code, PBE0 relaxation (14 atoms, 32 k-points, spin-polarised, 5 steps): 79 s on 16 vCPUs (Intel Xeon)"}, {"method": "r²SCAN0, among a few collinear orders from r²SCAN's search", "program": "our DFT code", "values": {"magnetic order": "antiferromagnetic"}, "volume_above_measured_percent": -1.8, "vCPU_hours": 2.2, "longest_run": "Our DFT code, r²SCAN0 relaxation (14 atoms, 32 k-points, spin-polarised, 5 steps): 92 s on 16 vCPUs (AMD EPYC)"}, {"method": "r²SCANh, among a few collinear orders from r²SCAN's search", "program": "our DFT code", "values": {"magnetic order": "antiferromagnetic"}, "volume_above_measured_percent": -1.0, "vCPU_hours": 1.7, "longest_run": "Our DFT code, r²SCANh single point (14 atoms, 32 k-points, spin-polarised): 48 s on 16 vCPUs (AMD EPYC)"}]}, "without_a_value": [{"methods": ["r²SCAN-L in VASP"], "why": "Our set-up doesn't run it."}, {"methods": ["OFR2 in VASP"], "why": "Our set-up doesn't run it."}]}